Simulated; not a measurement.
{"formula": "AgBr", "space_group": "Fm-3m", "property": "stiffness", "units": {"bulk modulus": "GPa", "elastic constant C₁₁": "GPa", "elastic constant C₁₂": "GPa", "elastic constant C₄₄": "GPa"}, "notes": ["Crystals usually soften as they warm, so a modulus that is measured at room temperature tends to lie below the true one at 0 K.", "The starting structure is a measured one from the Crystallography Open Database, with 2 atoms in the primitive cell.", "A method without structure_from relaxed the crystal itself. Its time sums all of its runs on this crystal, with any search of magnetic orders. A method with structure_from starts from that ground state, whose runs its time leaves out, and so does one with relaxed_again_from, which then relaxes the crystal by its own method. Runs on elements and free atoms, which many crystals share, are mostly left out too. Machines differ, so like runs' times can differ severalfold. K-points are counted before symmetry."], "measured": [{"quantity": "bulk modulus", "value": 40.5, "conditions": "at 300 K", "source": "quoted by Jochym and Parlinski, arXiv:1301.6254, 2013"}, {"quantity": "elastic constant C₁₁", "value": 56.1, "conditions": "at 300 K", "source": "quoted by Jochym and Parlinski, arXiv:1301.6254, 2013"}, {"quantity": "elastic constant C₁₂", "value": 32.7, "conditions": "at 300 K", "source": "quoted by Jochym and Parlinski, arXiv:1301.6254, 2013"}, {"quantity": "elastic constant C₄₄", "value": 7.2, "conditions": "at 300 K", "source": "quoted by Jochym and Parlinski, arXiv:1301.6254, 2013"}], "calculated": {"learned potentials": [{"method": "PET-OMAD, Reuss's bound at 300 K, on a structure that the potential relaxed and DFT didn't", "program": "the learned potential PET-OMAD", "relaxed_again_from": "r²SCAN", "calculation": "quasi-harmonic phonons in a learned potential", "values": {"bulk modulus": 44.2}, "details": {"bulk modulus": "and 50.2 at 0 K without vibrations"}, "minus_measured": {"bulk modulus": 3.7}, "vCPU_hours": 0.031, "longest_run": "The learned potential PET-OMAD, relaxation, and quasi-harmonic phonons in supercells (2-atom unit cell): 18 s on 4 vCPUs (AMD EPYC)"}], "the local density approximation": [{"method": "LDA", "program": "our DFT code", "structure_from": "LDA", "calculation": "small strains", "values": {"bulk modulus": 63.3, "elastic constant C₁₁": 96.3, "elastic constant C₁₂": 46.7, "elastic constant C₄₄": 7.4}, "minus_measured": {"bulk modulus": 22.8, "elastic constant C₁₁": 40.2, "elastic constant C₁₂": 14.0, "elastic constant C₄₄": 0.2}, "vCPU_hours": 0.036, "longest_run": "Our DFT code, LDA relaxation in a fixed cell for the elastic constants (2 atoms, 21×21×21 k-mesh, 1 step): 4 s on 16 vCPUs (Intel Xeon)"}], "GGAs": [{"method": "AM05", "program": "VASP 6.6.1", "structure_from": "AM05", "calculation": "small strains", "values": {"bulk modulus": 46.4, "elastic constant C₁₁": 66.0, "elastic constant C₁₂": 36.6, "elastic constant C₄₄": 7.3}, "minus_measured": {"bulk modulus": 5.9, "elastic constant C₁₁": 9.9, "elastic constant C₁₂": 3.9, "elastic constant C₄₄": 0.1}}, {"method": "BLYP", "program": "our DFT code", "structure_from": "BLYP", "calculation": "small strains", "values": {"bulk modulus": 31.2, "elastic constant C₁₁": 37.9, "elastic constant C₁₂": 27.9, "elastic constant C₄₄": 8.9}, "minus_measured": {"bulk modulus": -9.3, "elastic constant C₁₁": -18.2, "elastic constant C₁₂": -4.8, "elastic constant C₄₄": 1.7}, "vCPU_hours": 0.0067, "longest_run": "Our DFT code, BLYP relaxation in a fixed cell for the elastic constants (2 atoms, 1,024 k-points, 1 step): 4 s on 4 vCPUs (Intel Xeon)"}, {"method": "PBE", "program": "our DFT code", "structure_from": "PBE", "calculation": "small strains", "values": {"bulk modulus": 38.8, "elastic constant C₁₁": 52.8, "elastic constant C₁₂": 31.7, "elastic constant C₄₄": 7.5}, "minus_measured": {"bulk modulus": -1.7, "elastic constant C₁₁": -3.3, "elastic constant C₁₂": -1.0, "elastic constant C₄₄": 0.3}, "vCPU_hours": 0.0056, "longest_run": "Our DFT code, PBE relaxation in a fixed cell for the elastic constants (2 atoms, 1,024 k-points, 1 step): 3 s on 4 vCPUs (Intel Xeon)"}, {"method": "PBEsol", "program": "our DFT code", "structure_from": "PBEsol", "calculation": "small strains", "values": {"bulk modulus": 52.3, "elastic constant C₁₁": 77.8, "elastic constant C₁₂": 39.6, "elastic constant C₄₄": 6.9}, "minus_measured": {"bulk modulus": 11.8, "elastic constant C₁₁": 21.7, "elastic constant C₁₂": 6.9, "elastic constant C₄₄": -0.3}, "vCPU_hours": 0.0056, "longest_run": "Our DFT code, PBEsol relaxation in a fixed cell for the elastic constants (2 atoms, 10×10×10 k-mesh, 1 step): 3 s on 4 vCPUs (Intel Xeon)"}, {"method": "revPBE", "program": "our DFT code", "structure_from": "revPBE", "calculation": "small strains", "values": {"bulk modulus": 30.4, "elastic constant C₁₁": 37.8, "elastic constant C₁₂": 26.7, "elastic constant C₄₄": 7.6}, "minus_measured": {"bulk modulus": -10.1, "elastic constant C₁₁": -18.3, "elastic constant C₁₂": -6.0, "elastic constant C₄₄": 0.4}, "vCPU_hours": 0.0067, "longest_run": "Our DFT code, revPBE relaxation in a fixed cell for the elastic constants (2 atoms, 1,024 k-points, 1 step): 3 s on 4 vCPUs (Intel Xeon)"}, {"method": "RPBE", "program": "our DFT code", "structure_from": "RPBE", "calculation": "small strains", "values": {"bulk modulus": 27.6, "elastic constant C₁₁": 32.7, "elastic constant C₁₂": 25.1, "elastic constant C₄₄": 7.6}, "minus_measured": {"bulk modulus": -12.9, "elastic constant C₁₁": -23.4, "elastic constant C₁₂": -7.6, "elastic constant C₄₄": 0.4}, "vCPU_hours": 0.0067, "longest_run": "Our DFT code, RPBE relaxation in a fixed cell for the elastic constants (2 atoms, 1,024 k-points, 1 step): 3 s on 4 vCPUs (Intel Xeon)"}], "GGAs with dispersion forces": [{"method": "BEEF-vdW", "program": "VASP 6.6.1", "structure_from": "BEEF-vdW", "calculation": "small strains", "values": {"bulk modulus": 33.3, "elastic constant C₁₁": 47.0, "elastic constant C₁₂": 26.4, "elastic constant C₄₄": 7.3}, "minus_measured": {"bulk modulus": -7.2, "elastic constant C₁₁": -9.1, "elastic constant C₁₂": -6.3, "elastic constant C₄₄": 0.1}}, {"method": "optB86b-vdW", "program": "VASP 6.6.1", "structure_from": "optB86b-vdW", "calculation": "small strains", "values": {"bulk modulus": 47.2, "elastic constant C₁₁": 72.6, "elastic constant C₁₂": 34.5, "elastic constant C₄₄": 6.3}, "minus_measured": {"bulk modulus": 6.7, "elastic constant C₁₁": 16.5, "elastic constant C₁₂": 1.8, "elastic constant C₄₄": -0.9}}, {"method": "optB88-vdW", "program": "VASP 6.6.1", "structure_from": "optB88-vdW", "calculation": "small strains", "values": {"bulk modulus": 44.8, "elastic constant C₁₁": 67.6, "elastic constant C₁₂": 33.4, "elastic constant C₄₄": 6.8}, "minus_measured": {"bulk modulus": 4.3, "elastic constant C₁₁": 11.5, "elastic constant C₁₂": 0.7, "elastic constant C₄₄": -0.4}}, {"method": "PBE+D3", "program": "our DFT code", "structure_from": "PBE+D3", "calculation": "small strains", "values": {"bulk modulus": 47.1, "elastic constant C₁₁": 73.2, "elastic constant C₁₂": 34.1, "elastic constant C₄₄": 6.4}, "minus_measured": {"bulk modulus": 6.6, "elastic constant C₁₁": 17.1, "elastic constant C₁₂": 1.4, "elastic constant C₄₄": -0.8}, "vCPU_hours": 0.0044, "longest_run": "Our DFT code, PBE+D3 relaxation in a fixed cell for the elastic constants (2 atoms, 10×10×10 k-mesh, 1 step): 2 s on 4 vCPUs (Intel Xeon)"}, {"method": "rev-vdW-DF2", "program": "VASP 6.6.1", "structure_from": "rev-vdW-DF2", "calculation": "small strains", "values": {"bulk modulus": 45.8, "elastic constant C₁₁": 69.8, "elastic constant C₁₂": 33.8, "elastic constant C₄₄": 6.7}, "minus_measured": {"bulk modulus": 5.3, "elastic constant C₁₁": 13.7, "elastic constant C₁₂": 1.1, "elastic constant C₄₄": -0.5}}, {"method": "revPBE+D3", "program": "our DFT code", "structure_from": "revPBE+D3", "calculation": "small strains", "values": {"bulk modulus": 47.0, "elastic constant C₁₁": 78.4, "elastic constant C₁₂": 31.2, "elastic constant C₄₄": 5.5}, "minus_measured": {"bulk modulus": 6.5, "elastic constant C₁₁": 22.3, "elastic constant C₁₂": -1.5, "elastic constant C₄₄": -1.7}, "vCPU_hours": 0.0067, "longest_run": "Our DFT code, revPBE+D3 relaxation in a fixed cell for the elastic constants (2 atoms, 10×10×10 k-mesh, 1 step): 3 s on 4 vCPUs (Intel Xeon)"}, {"method": "rVV10", "program": "VASP 6.6.1", "structure_from": "rVV10", "calculation": "small strains", "values": {"bulk modulus": 45.3, "elastic constant C₁₁": 68.5, "elastic constant C₁₂": 33.7, "elastic constant C₄₄": 7.0}, "minus_measured": {"bulk modulus": 4.8, "elastic constant C₁₁": 12.4, "elastic constant C₁₂": 1.0, "elastic constant C₄₄": -0.2}}, {"method": "vdW-DF-cx", "program": "VASP 6.6.1", "structure_from": "vdW-DF-cx", "calculation": "small strains", "values": {"bulk modulus": 49.7, "elastic constant C₁₁": 77.7, "elastic constant C₁₂": 35.7, "elastic constant C₄₄": 5.8}, "minus_measured": {"bulk modulus": 9.2, "elastic constant C₁₁": 21.6, "elastic constant C₁₂": 3.0, "elastic constant C₄₄": -1.4}}, {"method": "vdW-DF2", "program": "VASP 6.6.1", "structure_from": "vdW-DF2", "calculation": "small strains", "values": {"bulk modulus": 34.5, "elastic constant C₁₁": 48.9, "elastic constant C₁₂": 27.3, "elastic constant C₄₄": 7.6}, "minus_measured": {"bulk modulus": -6.0, "elastic constant C₁₁": -7.2, "elastic constant C₁₂": -5.4, "elastic constant C₄₄": 0.4}}, {"method": "vdW-DF3-opt2", "program": "VASP 6.6.1", "structure_from": "vdW-DF3-opt2", "calculation": "small strains", "values": {"bulk modulus": 47.9, "elastic constant C₁₁": 73.7, "elastic constant C₁₂": 35.0, "elastic constant C₄₄": 6.6}, "minus_measured": {"bulk modulus": 7.4, "elastic constant C₁₁": 17.6, "elastic constant C₁₂": 2.3, "elastic constant C₄₄": -0.6}}], "meta-GGAs": [{"method": "LAK", "program": "VASP 6.6.1", "structure_from": "LAK", "calculation": "small strains", "values": {"bulk modulus": 42.1, "elastic constant C₁₁": 57.4, "elastic constant C₁₂": 34.4, "elastic constant C₄₄": 9.4}, "minus_measured": {"bulk modulus": 1.6, "elastic constant C₁₁": 1.3, "elastic constant C₁₂": 1.7, "elastic constant C₄₄": 2.2}}, {"method": "MS2", "program": "VASP 6.6.1", "structure_from": "MS2", "calculation": "small strains", "values": {"bulk modulus": 44.6, "elastic constant C₁₁": 64.1, "elastic constant C₁₂": 34.8, "elastic constant C₄₄": 6.3}, "minus_measured": {"bulk modulus": 4.1, "elastic constant C₁₁": 8.0, "elastic constant C₁₂": 2.1, "elastic constant C₄₄": -0.9}}, {"method": "OFR2", "program": "VASP 6.6.1", "structure_from": "OFR2", "calculation": "small strains", "values": {"bulk modulus": 49.7, "elastic constant C₁₁": 74.0, "elastic constant C₁₂": 37.6, "elastic constant C₄₄": 6.5}, "minus_measured": {"bulk modulus": 9.2, "elastic constant C₁₁": 17.9, "elastic constant C₁₂": 4.9, "elastic constant C₄₄": -0.7}}, {"method": "revTPSS", "program": "VASP 6.6.1", "structure_from": "revTPSS", "calculation": "small strains", "values": {"bulk modulus": 45.5, "elastic constant C₁₁": 69.4, "elastic constant C₁₂": 33.5, "elastic constant C₄₄": 4.5}, "minus_measured": {"bulk modulus": 5.0, "elastic constant C₁₁": 13.3, "elastic constant C₁₂": 0.8, "elastic constant C₄₄": -2.7}}, {"method": "r²SCAN", "program": "our DFT code", "structure_from": "r²SCAN", "calculation": "small strains", "values": {"bulk modulus": 45.4, "elastic constant C₁₁": 66.3, "elastic constant C₁₂": 35.0, "elastic constant C₄₄": 7.5}, "minus_measured": {"bulk modulus": 4.9, "elastic constant C₁₁": 10.2, "elastic constant C₁₂": 2.3, "elastic constant C₄₄": 0.3}, "vCPU_hours": 0.0078, "longest_run": "Our DFT code, r²SCAN relaxation in a fixed cell for the elastic constants (2 atoms, 7×7×7 k-mesh, 1 step): 4 s on 4 vCPUs (Intel Xeon)"}, {"method": "r²SCAN", "program": "VASP 6.6.1", "structure_from": "r²SCAN", "calculation": "small strains", "values": {"bulk modulus": 45.4, "elastic constant C₁₁": 66.5, "elastic constant C₁₂": 34.8, "elastic constant C₄₄": 7.4}, "minus_measured": {"bulk modulus": 4.9, "elastic constant C₁₁": 10.4, "elastic constant C₁₂": 2.1, "elastic constant C₄₄": 0.2}}, {"method": "r²SCAN+D3", "program": "our DFT code", "structure_from": "r²SCAN+D3", "calculation": "small strains", "values": {"bulk modulus": 48.9, "elastic constant C₁₁": 74.7, "elastic constant C₁₂": 36.1, "elastic constant C₄₄": 7.1}, "minus_measured": {"bulk modulus": 8.4, "elastic constant C₁₁": 18.6, "elastic constant C₁₂": 3.4, "elastic constant C₄₄": -0.1}, "vCPU_hours": 0.0067, "longest_run": "Our DFT code, r²SCAN+D3 relaxation in a fixed cell for the elastic constants (2 atoms, 7×7×7 k-mesh, 1 step): 3 s on 4 vCPUs (Intel Xeon)"}, {"method": "r²SCAN+D4", "program": "our DFT code", "structure_from": "r²SCAN+D4", "calculation": "small strains", "values": {"bulk modulus": 48.1, "elastic constant C₁₁": 72.4, "elastic constant C₁₂": 35.9, "elastic constant C₄₄": 7.2}, "minus_measured": {"bulk modulus": 7.6, "elastic constant C₁₁": 16.3, "elastic constant C₁₂": 3.2, "elastic constant C₄₄": 0.0}, "vCPU_hours": 0.011, "longest_run": "Our DFT code, r²SCAN+D4 relaxation in a fixed cell for the elastic constants (2 atoms, 7×7×7 k-mesh, 1 step): 4 s on 4 vCPUs (Intel Xeon)"}, {"method": "r²SCAN+rVV10", "program": "our DFT code", "structure_from": "r²SCAN+rVV10", "calculation": "small strains", "values": {"bulk modulus": 50.3, "elastic constant C₁₁": 77.3, "elastic constant C₁₂": 36.8, "elastic constant C₄₄": 6.8}, "minus_measured": {"bulk modulus": 9.8, "elastic constant C₁₁": 21.2, "elastic constant C₁₂": 4.1, "elastic constant C₄₄": -0.4}, "vCPU_hours": 0.01, "longest_run": "Our DFT code, r²SCAN+rVV10 relaxation in a fixed cell for the elastic constants (2 atoms, 7×7×7 k-mesh, 1 step): 5 s on 4 vCPUs (Intel Xeon)"}, {"method": "r²SCAN, Reuss's bound at 300 K", "program": "Our DFT code; the learned potential PET-OMAD; the learned potential PET-MAD; the learned potential PET-OMat", "structure_from": "r²SCAN", "calculation": "quasi-harmonic phonons", "notes": ["Learned potentials only chose its wavevectors and screened its stability."], "values": {"bulk modulus": 39.8}, "details": {"bulk modulus": "and 45.5 at 0 K without vibrations"}, "minus_measured": {"bulk modulus": -0.7}, "vCPU_hours": 0.48, "longest_run": "Our DFT code, r²SCAN single point (8 atoms, 120 k-points): 35 s on 4 vCPUs (Intel Xeon)"}, {"method": "SCAN", "program": "VASP 6.6.1", "structure_from": "SCAN", "calculation": "small strains", "values": {"bulk modulus": 47.1, "elastic constant C₁₁": 67.8, "elastic constant C₁₂": 36.7, "elastic constant C₄₄": 8.4}, "minus_measured": {"bulk modulus": 6.6, "elastic constant C₁₁": 11.7, "elastic constant C₁₂": 4.0, "elastic constant C₄₄": 1.2}}], "hybrid functionals": [{"method": "B3LYP", "program": "our DFT code", "structure_from": "B3LYP", "calculation": "small strains in a hybrid", "notes": ["Our DFT code strained the relaxed crystal in B3LYP. Its stresses are corrected for a coarse k-mesh by runs of r²SCAN."], "values": {"bulk modulus": 33.1, "elastic constant C₁₁": 41.7, "elastic constant C₁₂": 28.8, "elastic constant C₄₄": 9.4}, "minus_measured": {"bulk modulus": -7.4, "elastic constant C₁₁": -14.4, "elastic constant C₁₂": -3.9, "elastic constant C₄₄": 2.2}, "vCPU_hours": 0.11, "longest_run": "Our DFT code, B3LYP relaxation in a fixed cell for the elastic constants (2 atoms, 5×5×5 k-mesh, 1 step): 10 s on 16 vCPUs (AMD EPYC)"}, {"method": "HSE06", "program": "our DFT code", "structure_from": "HSE06", "calculation": "small strains in HSE06", "notes": ["Our DFT code strained the relaxed crystal in HSE06. Its stresses are corrected for a coarse k-mesh by runs of r²SCAN."], "values": {"bulk modulus": 38.0, "elastic constant C₁₁": 52.5, "elastic constant C₁₂": 30.8, "elastic constant C₄₄": 8.4}, "minus_measured": {"bulk modulus": -2.5, "elastic constant C₁₁": -3.6, "elastic constant C₁₂": -1.9, "elastic constant C₄₄": 1.2}, "vCPU_hours": 0.082, "longest_run": "Our DFT code, HSE06 relaxation in a fixed cell for the elastic constants (2 atoms, 5×5×5 k-mesh, 1 step): 10 s on 16 vCPUs (Intel Xeon)"}, {"method": "HSE06+D3", "program": "our DFT code", "structure_from": "HSE06+D3", "calculation": "small strains in HSE06", "notes": ["Our DFT code strained the relaxed crystal in HSE06+D3. Its stresses are corrected for a coarse k-mesh by runs of r²SCAN+rVV10."], "values": {"bulk modulus": 48.2, "elastic constant C₁₁": 76.7, "elastic constant C₁₂": 33.9, "elastic constant C₄₄": 7.4}, "minus_measured": {"bulk modulus": 7.7, "elastic constant C₁₁": 20.6, "elastic constant C₁₂": 1.2, "elastic constant C₄₄": 0.2}, "vCPU_hours": 0.13, "longest_run": "Our DFT code, HSE06+D3 relaxation in a fixed cell for the elastic constants (2 atoms, 5×5×5 k-mesh, 1 step): 13 s on 16 vCPUs (Intel Xeon)"}, {"method": "HSEsol", "program": "our DFT code", "structure_from": "HSEsol", "calculation": "small strains in a hybrid", "notes": ["Our DFT code strained the relaxed crystal in HSEsol. Its stresses are corrected for a coarse k-mesh by runs of r²SCAN."], "values": {"bulk modulus": 48.6, "elastic constant C₁₁": 71.8, "elastic constant C₁₂": 37.1, "elastic constant C₄₄": 8.3}, "minus_measured": {"bulk modulus": 8.1, "elastic constant C₁₁": 15.7, "elastic constant C₁₂": 4.4, "elastic constant C₄₄": 1.1}, "vCPU_hours": 0.1, "longest_run": "Our DFT code, HSEsol relaxation in a fixed cell for the elastic constants (2 atoms, 5×5×5 k-mesh, 1 step): 9 s on 16 vCPUs (AMD EPYC)"}, {"method": "PBE0", "program": "our DFT code", "structure_from": "PBE0", "calculation": "small strains in a hybrid", "notes": ["Our DFT code strained the relaxed crystal in PBE0. Its stresses are corrected for a coarse k-mesh by runs of r²SCAN."], "values": {"bulk modulus": 39.4, "elastic constant C₁₁": 55.1, "elastic constant C₁₂": 31.6, "elastic constant C₄₄": 8.2}, "minus_measured": {"bulk modulus": -1.1, "elastic constant C₁₁": -1.0, "elastic constant C₁₂": -1.1, "elastic constant C₄₄": 1.0}, "vCPU_hours": 0.11, "longest_run": "Our DFT code, PBE0 relaxation in a fixed cell for the elastic constants (2 atoms, 5×5×5 k-mesh, 1 step): 10 s on 16 vCPUs (AMD EPYC)"}, {"method": "r²SCAN0", "program": "our DFT code", "structure_from": "r²SCAN0", "calculation": "small strains in a hybrid", "notes": ["Our DFT code strained the relaxed crystal in r²SCAN0. Its stresses are corrected for a coarse k-mesh by runs of r²SCAN."], "values": {"bulk modulus": 43.5, "elastic constant C₁₁": 63.9, "elastic constant C₁₂": 33.4, "elastic constant C₄₄": 8.3}, "minus_measured": {"bulk modulus": 3.0, "elastic constant C₁₁": 7.8, "elastic constant C₁₂": 0.7, "elastic constant C₄₄": 1.1}, "vCPU_hours": 0.16, "longest_run": "Our DFT code, r²SCAN0 relaxation in a fixed cell for the elastic constants (2 atoms, 5×5×5 k-mesh, 1 step): 15 s on 16 vCPUs (AMD EPYC)"}, {"method": "r²SCANh", "program": "our DFT code", "structure_from": "r²SCANh", "calculation": "small strains in a hybrid", "notes": ["Our DFT code strained the relaxed crystal in r²SCANh. Its stresses are corrected for a coarse k-mesh by runs of r²SCAN."], "values": {"bulk modulus": 44.5, "elastic constant C₁₁": 65.1, "elastic constant C₁₂": 34.3, "elastic constant C₄₄": 7.9}, "minus_measured": {"bulk modulus": 4.0, "elastic constant C₁₁": 9.0, "elastic constant C₁₂": 1.6, "elastic constant C₄₄": 0.7}, "vCPU_hours": 0.19, "longest_run": "Our DFT code, r²SCANh relaxation in a fixed cell for the elastic constants (2 atoms, 5×5×5 k-mesh, 1 step): 21 s on 16 vCPUs (AMD EPYC)"}], "the RPA": [{"method": "RPA", "program": "VASP 6.6.1; our DFT code", "structure_from": "r²SCAN", "calculation": "the RPA on the bulk modulus", "uncertainty_of_the_calculation": {"bulk modulus": 3.4}, "values": {"bulk modulus": 48.6}, "minus_measured": {"bulk modulus": 8.1}}], "quantum Monte Carlo and coupled clusters": [{"method": "AFQMC, under hydrostatic pressure", "program": "Our DFT code; VASP 6.6.1", "structure_from": "r²SCAN", "calculation": "AFQMC on the volume", "qualified_as": {"bulk modulus": "in a supercell of 8 atoms, carried to the infinite crystal by the RPA"}, "uncertainty_of_the_calculation": {"bulk modulus": 6.0}, "notes": ["Our DFT code calculated the energy by auxiliary-field quantum Monte Carlo (AFQMC) at 21.90, 24.20 and 26.75 Å³ per atom, in a supercell of 8 atoms at one k-point, with a basis made from PBEsol's orbitals. VASP carried it to the infinite crystal by the random-phase approximation (RPA) on Hartree–Fock orbitals."], "values": {"bulk modulus": 48.8}, "minus_measured": {"bulk modulus": 8.3}}]}, "without_a_value": [{"methods": ["quasi-harmonic phonons (functional: PBEsol), on r²SCAN in our DFT code", "quasi-harmonic phonons in a learned potential (potential: PET-MAD), on r²SCAN in our DFT code", "quasi-harmonic phonons in a learned potential (potential: PET-OMat), on r²SCAN in our DFT code"], "why": "It ran, and gave no value of this that we count."}]}